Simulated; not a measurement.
{"formula": "KZnF3", "space_group": "Pm-3m", "property": "thermal expansion", "units": {"linear thermal expansion": "10⁻⁶/K"}, "notes": ["The starting structure is a measured one from the Crystallography Open Database, with 5 atoms in the primitive cell.", "A method without structure_from relaxed the crystal itself. Its time sums all of its runs on this crystal, with any search of magnetic orders. A method with structure_from starts from that ground state, whose runs its time leaves out, and so does one with relaxed_again_from, which then relaxes the crystal by its own method. Runs on elements and free atoms, which many crystals share, are mostly left out too. Machines differ, so like runs' times can differ severalfold. K-points are counted before symmetry."], "notes_on_several_methods": [{"methods": "all", "note": "This first-order formula was chosen here over the full quasi-harmonic one because it matched measured expansions better, and this crystal may have been among those compared."}], "measured": [{"quantity": "linear thermal expansion", "value": 15, "conditions": "at room temperature, by x-ray diffraction", "source": "quoted by Rodriguez and Moreno, Journal of Physics C: Solid State Physics, 1986"}], "calculated": {"learned potentials": [{"method": "PET-MAD, quasi-harmonic to first order, on a structure that the potential relaxed and DFT didn't, at 300 K", "program": "the learned potential PET-MAD", "relaxed_again_from": "r²SCAN", "calculation": "quasi-harmonic phonons in a learned potential", "values": {"linear thermal expansion": 16.1}, "minus_measured": {"linear thermal expansion": 1.1}, "vCPU_hours": 0.097, "longest_run": "The learned potential PET-MAD, relaxation, and quasi-harmonic phonons in supercells (5-atom unit cell): 75 s on 4 vCPUs (AMD EPYC)"}, {"method": "PET-OMAD, quasi-harmonic to first order, on a structure that the potential relaxed and DFT didn't, at 300 K", "program": "the learned potential PET-OMAD", "relaxed_again_from": "r²SCAN", "calculation": "quasi-harmonic phonons in a learned potential", "values": {"linear thermal expansion": 15.9}, "minus_measured": {"linear thermal expansion": 0.9}, "vCPU_hours": 0.056, "longest_run": "The learned potential PET-OMAD, relaxation, and quasi-harmonic phonons in supercells (5-atom unit cell): 41 s on 4 vCPUs (AMD EPYC)"}, {"method": "PET-OMat, quasi-harmonic to first order, on a structure that the potential relaxed and DFT didn't, at 300 K", "program": "the learned potential PET-OMat", "relaxed_again_from": "r²SCAN", "calculation": "quasi-harmonic phonons in a learned potential", "values": {"linear thermal expansion": 17.4}, "minus_measured": {"linear thermal expansion": 2.4}, "vCPU_hours": 0.057, "longest_run": "The learned potential PET-OMat, relaxation, and quasi-harmonic phonons in supercells (5-atom unit cell): 41 s on 4 vCPUs (AMD EPYC)"}], "GGAs": [{"method": "PBEsol, quasi-harmonic to first order, at 300 K, on the crystal relaxed again in that", "program": "The DFT code; the learned potential PET-OMAD; the learned potential PET-MAD; the learned potential PET-OMat", "relaxed_again_from": "r²SCAN", "calculation": "quasi-harmonic phonons", "notes": ["Learned potentials only chose its wavevectors and screened its stability."], "values": {"linear thermal expansion": 16.5}, "minus_measured": {"linear thermal expansion": 1.5}, "vCPU_hours": 0.59, "longest_run": "PBEsol single point (20 atoms, 48 k-points): 25 s on 4 vCPUs (Intel Xeon)"}], "meta-GGAs": [{"method": "r²SCAN, quasi-harmonic to first order, at 300 K", "program": "The DFT code; the learned potential PET-OMAD; the learned potential PET-MAD; the learned potential PET-OMat", "structure_from": "r²SCAN", "calculation": "quasi-harmonic phonons", "notes": ["Learned potentials only chose its wavevectors and screened its stability."], "values": {"linear thermal expansion": 15.4}, "minus_measured": {"linear thermal expansion": 0.4}, "vCPU_hours": 1.1, "longest_run": "r²SCAN single point (20 atoms, 48 k-points): 53 s on 4 vCPUs (Intel Xeon)"}]}}